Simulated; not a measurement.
{"formula": "BiSI", "space_group": "Pnma", "property": "cell", "units": {"volume": "Å³ per atom", "a": "Å", "b": "Å", "c": "Å"}, "notes": ["The measured volume is a single paper's, mostly at room temperature, and other papers' can differ from it by 1 or 2%.", "A calculated cell leaves out zero-point and thermal expansion, unless its method names them.", "The starting structure is a measured one from the Crystallography Open Database, with 12 atoms in the primitive cell.", "A method without structure_from relaxed the crystal itself. Its time sums all of its runs on this crystal, with any search of magnetic orders. A method with structure_from starts from that ground state, whose runs its time leaves out, and so does one with relaxed_again_from, which then relaxes the crystal by its own method. Runs on elements and free atoms, which many crystals share, are mostly left out too. Machines differ, so like runs' times can differ severalfold. K-points are counted before symmetry."], "caution": "Some of these results are doubtful; see the notes after them.", "measured": [{"quantity": "volume", "value": 29.62, "conditions": "at an unlisted temperature", "source": "Dönges, Zeitschrift für anorganische und allgemeine Chemie 263, 112, 1950; COD 1535800"}, {"quantity": "a", "value": 8.46, "conditions": "at an unlisted temperature", "source": "Dönges, Zeitschrift für anorganische und allgemeine Chemie 263, 112, 1950; COD 1535800"}, {"quantity": "b", "value": 4.14, "conditions": "at an unlisted temperature", "source": "Dönges, Zeitschrift für anorganische und allgemeine Chemie 263, 112, 1950; COD 1535800"}, {"quantity": "c", "value": 10.15, "conditions": "at an unlisted temperature", "source": "Dönges, Zeitschrift für anorganische und allgemeine Chemie 263, 112, 1950; COD 1535800"}], "calculated": {"the local density approximation": [{"method": "LDA", "program": "our DFT code", "values": {"volume": 28.5, "a": 8.312, "b": 4.108, "c": 10.013}, "minus_measured": {"volume": -1.12, "a": -0.148, "b": -0.032, "c": -0.137}, "volume_above_measured_percent": -3.8, "vCPU_hours": 0.23, "longest_run": "Our DFT code, LDA single point with band energies (12 atoms, 36 k-points, bands at 68 k-points): 34 s on 4 vCPUs (Intel Xeon)"}], "GGAs": [{"method": "AM05", "program": "VASP 6.6.1", "caution": "Some of these results are doubtful; see the notes after them.", "values": {"volume": 33.3, "a": 8.64, "b": 4.128, "c": 11.202}, "minus_measured": {"volume": 3.68, "a": 0.18, "b": -0.012, "c": 1.052}, "volume_above_measured_percent": 12.4}, {"method": "BLYP", "program": "our DFT code", "caution": "Some of these results are doubtful; see the notes after them.", "values": {"volume": 50.89}, "minus_measured": {"volume": 21.27}, "volume_above_measured_percent": 71.8, "vCPU_hours": 0.29, "longest_run": "Our DFT code, BLYP relaxation (12 atoms, 36 k-points, 14 steps): 43 s on 4 vCPUs (AMD EPYC)"}, {"method": "PBE", "program": "VASP 6.6.1", "caution": "Some of these results are doubtful; see the notes after them.", "values": {"volume": 35.12, "a": 8.871, "b": 4.2, "c": 11.313}, "minus_measured": {"volume": 5.5, "a": 0.411, "b": 0.06, "c": 1.163}, "volume_above_measured_percent": 18.6}, {"method": "PBE", "program": "our DFT code", "caution": "Some of these results are doubtful; see the notes after them.", "values": {"volume": 35.13, "a": 8.853, "b": 4.196, "c": 11.349}, "minus_measured": {"volume": 5.51, "a": 0.393, "b": 0.056, "c": 1.199}, "volume_above_measured_percent": 18.6, "vCPU_hours": 0.25, "longest_run": "Our DFT code, PBE single point with band energies (12 atoms, 30 k-points, bands at 54 k-points): 40 s on 4 vCPUs (Intel Xeon)"}, {"method": "PBEsol", "program": "our DFT code", "values": {"volume": 29.93, "a": 8.46, "b": 4.127, "c": 10.288}, "minus_measured": {"volume": 0.31, "a": 0.0, "b": -0.013, "c": 0.138}, "volume_above_measured_percent": 1.0, "vCPU_hours": 0.27, "longest_run": "Our DFT code, PBEsol single point with band energies (12 atoms, 36 k-points, bands at 69 k-points): 38 s on 4 vCPUs (Intel Xeon)"}, {"method": "PBEsol", "program": "VASP 6.6.1", "values": {"volume": 30.0, "a": 8.455, "b": 4.126, "c": 10.318}, "minus_measured": {"volume": 0.38, "a": -0.005, "b": -0.014, "c": 0.168}, "volume_above_measured_percent": 1.3}, {"method": "revPBE", "program": "our DFT code", "caution": "Some of these results are doubtful; see the notes after them.", "values": {"volume": 52.61, "a": 11.638, "b": 4.324, "c": 12.546}, "minus_measured": {"volume": 22.99, "a": 3.178, "b": 0.184, "c": 2.396}, "volume_above_measured_percent": 77.6, "vCPU_hours": 0.33, "longest_run": "Our DFT code, revPBE relaxation (12 atoms, 36 k-points, 16 steps): 42 s on 4 vCPUs (AMD EPYC)"}, {"method": "RPBE", "program": "our DFT code", "caution": "Some of these results are doubtful; see the notes after them.", "values": {"volume": 49.88, "a": 11.312, "b": 4.337, "c": 12.203}, "minus_measured": {"volume": 20.26, "a": 2.852, "b": 0.197, "c": 2.053}, "volume_above_measured_percent": 68.4, "vCPU_hours": 0.31, "longest_run": "Our DFT code, RPBE single point with band energies (12 atoms, 20 k-points, bands at 36 k-points): 41 s on 4 vCPUs (Intel Xeon)"}], "GGAs with dispersion forces": [{"method": "BEEF-vdW", "program": "VASP 6.6.1", "values": {"volume": 35.65, "a": 9.024, "b": 4.245, "c": 11.168}, "minus_measured": {"volume": 6.03, "a": 0.564, "b": 0.105, "c": 1.018}, "volume_above_measured_percent": 20.4}, {"method": "optB86b-vdW", "program": "VASP 6.6.1", "values": {"volume": 30.64, "a": 8.518, "b": 4.166, "c": 10.358}, "minus_measured": {"volume": 1.02, "a": 0.058, "b": 0.026, "c": 0.208}, "volume_above_measured_percent": 3.4}, {"method": "optB88-vdW", "program": "VASP 6.6.1", "values": {"volume": 31.62, "a": 8.615, "b": 4.197, "c": 10.493}, "minus_measured": {"volume": 2.0, "a": 0.155, "b": 0.057, "c": 0.343}, "volume_above_measured_percent": 6.7}, {"method": "PBE+D3", "program": "our DFT code", "values": {"volume": 29.86, "a": 8.457, "b": 4.158, "c": 10.19}, "minus_measured": {"volume": 0.24, "a": -0.003, "b": 0.018, "c": 0.04}, "volume_above_measured_percent": 0.8, "vCPU_hours": 0.25, "longest_run": "Our DFT code, PBE+D3 single point with band energies (12 atoms, 36 k-points, bands at 38 k-points): 25 s on 4 vCPUs (Intel Xeon)"}, {"method": "rev-vdW-DF2", "program": "VASP 6.6.1", "values": {"volume": 30.81, "a": 8.536, "b": 4.175, "c": 10.374}, "minus_measured": {"volume": 1.19, "a": 0.076, "b": 0.035, "c": 0.224}, "volume_above_measured_percent": 4.0}, {"method": "revPBE+D3", "program": "our DFT code", "values": {"volume": 28.83, "a": 8.344, "b": 4.158, "c": 9.97}, "minus_measured": {"volume": -0.79, "a": -0.116, "b": 0.018, "c": -0.18}, "volume_above_measured_percent": -2.7, "vCPU_hours": 0.23, "longest_run": "Our DFT code, revPBE+D3 single point with band energies (12 atoms, 36 k-points, bands at 57 k-points): 35 s on 4 vCPUs (Intel Xeon)"}, {"method": "rVV10", "program": "VASP 6.6.1", "values": {"volume": 31.94, "a": 8.639, "b": 4.233, "c": 10.479}, "minus_measured": {"volume": 2.32, "a": 0.179, "b": 0.093, "c": 0.329}, "volume_above_measured_percent": 7.8}, {"method": "vdW-DF-cx", "program": "VASP 6.6.1", "values": {"volume": 29.76, "a": 8.432, "b": 4.145, "c": 10.219}, "minus_measured": {"volume": 0.14, "a": -0.028, "b": 0.005, "c": 0.069}, "volume_above_measured_percent": 0.5}, {"method": "vdW-DF2", "program": "VASP 6.6.1", "values": {"volume": 36.09, "a": 9.06, "b": 4.35, "c": 10.988}, "minus_measured": {"volume": 6.47, "a": 0.6, "b": 0.21, "c": 0.838}, "volume_above_measured_percent": 21.8}, {"method": "vdW-DF3-opt2", "program": "VASP 6.6.1", "values": {"volume": 30.43, "a": 8.5, "b": 4.169, "c": 10.303}, "minus_measured": {"volume": 0.81, "a": 0.04, "b": 0.029, "c": 0.153}, "volume_above_measured_percent": 2.7}], "meta-GGAs": [{"method": "LAK", "program": "VASP 6.6.1", "values": {"volume": 34.69, "a": 8.97, "b": 4.296, "c": 10.802}, "minus_measured": {"volume": 5.07, "a": 0.51, "b": 0.156, "c": 0.652}, "volume_above_measured_percent": 17.1}, {"method": "MS2", "program": "VASP 6.6.1", "values": {"volume": 31.9, "a": 8.634, "b": 4.142, "c": 10.704}, "minus_measured": {"volume": 2.28, "a": 0.174, "b": 0.002, "c": 0.554}, "volume_above_measured_percent": 7.7}, {"method": "OFR2", "program": "VASP 6.6.1", "values": {"volume": 30.8, "a": 8.56, "b": 4.14, "c": 10.429}, "minus_measured": {"volume": 1.18, "a": 0.1, "b": 0.0, "c": 0.279}, "volume_above_measured_percent": 4.0}, {"method": "revTPSS", "program": "VASP 6.6.1", "values": {"volume": 31.02, "a": 8.553, "b": 4.166, "c": 10.446}, "minus_measured": {"volume": 1.4, "a": 0.093, "b": 0.026, "c": 0.296}, "volume_above_measured_percent": 4.7}, {"method": "r²SCAN", "program": "our DFT code", "values": {"volume": 32.75, "a": 8.787, "b": 4.198, "c": 10.654}, "minus_measured": {"volume": 3.13, "a": 0.327, "b": 0.058, "c": 0.504}, "volume_above_measured_percent": 10.6, "vCPU_hours": 0.35, "longest_run": "Our DFT code, r²SCAN relaxation (12 atoms, 36 k-points, 9 steps): 53 s on 4 vCPUs (Intel Xeon)"}, {"method": "r²SCAN", "program": "VASP 6.6.1", "values": {"volume": 32.79, "a": 8.746, "b": 4.198, "c": 10.715}, "minus_measured": {"volume": 3.17, "a": 0.286, "b": 0.058, "c": 0.565}, "volume_above_measured_percent": 10.7}, {"method": "r²SCAN", "program": "ABINIT 10.8.3", "values": {"volume": 32.82, "a": 8.775, "b": 4.2, "c": 10.686}, "minus_measured": {"volume": 3.2, "a": 0.315, "b": 0.06, "c": 0.536}, "volume_above_measured_percent": 10.8}, {"method": "r²SCAN+D3", "program": "our DFT code", "values": {"volume": 31.06, "a": 8.61, "b": 4.174, "c": 10.37}, "minus_measured": {"volume": 1.44, "a": 0.15, "b": 0.034, "c": 0.22}, "volume_above_measured_percent": 4.8, "vCPU_hours": 0.36, "longest_run": "Our DFT code, r²SCAN+D3 relaxation (12 atoms, 36 k-points, 8 steps): 31 s on 4 vCPUs (Intel Xeon)"}, {"method": "r²SCAN+D4", "program": "our DFT code", "values": {"volume": 31.45, "a": 8.653, "b": 4.181, "c": 10.43}, "minus_measured": {"volume": 1.83, "a": 0.193, "b": 0.041, "c": 0.28}, "volume_above_measured_percent": 6.2, "vCPU_hours": 0.36, "longest_run": "Our DFT code, r²SCAN+D4 relaxation (12 atoms, 36 k-points, 8 steps): 27 s on 4 vCPUs (Intel Xeon)"}, {"method": "r²SCAN+rVV10", "program": "our DFT code", "values": {"volume": 30.9, "a": 8.578, "b": 4.174, "c": 10.357}, "minus_measured": {"volume": 1.28, "a": 0.118, "b": 0.034, "c": 0.207}, "volume_above_measured_percent": 4.3, "vCPU_hours": 0.32, "longest_run": "Our DFT code, r²SCAN+rVV10 relaxation (12 atoms, 16 k-points, 7 steps): 23 s on 4 vCPUs (AMD EPYC)"}, {"method": "r²SCAN-L", "program": "VASP 6.6.1", "values": {"volume": 32.62, "a": 8.747, "b": 4.199, "c": 10.659}, "minus_measured": {"volume": 3.0, "a": 0.287, "b": 0.059, "c": 0.509}, "volume_above_measured_percent": 10.1}, {"method": "SCAN", "program": "VASP 6.6.1", "values": {"volume": 32.12, "a": 8.68, "b": 4.167, "c": 10.655}, "minus_measured": {"volume": 2.5, "a": 0.22, "b": 0.027, "c": 0.505}, "volume_above_measured_percent": 8.4}], "hybrid functionals": [{"method": "B3LYP", "program": "our DFT code", "caution": "Some of these results are doubtful; see the notes after them.", "values": {"volume": 42.41, "a": 9.537, "b": 4.299, "c": 12.412}, "minus_measured": {"volume": 12.79, "a": 1.077, "b": 0.159, "c": 2.262}, "volume_above_measured_percent": 43.1, "vCPU_hours": 1.1, "longest_run": "Our DFT code, B3LYP relaxation (12 atoms, 20 k-points, 10 steps): 89 s on 16 vCPUs (AMD EPYC)"}, {"method": "HSE06", "program": "our DFT code", "values": {"volume": 33.78, "a": 8.8, "b": 4.173, "c": 11.039}, "minus_measured": {"volume": 4.16, "a": 0.34, "b": 0.033, "c": 0.889}, "volume_above_measured_percent": 14.0, "vCPU_hours": 0.86, "longest_run": "Our DFT code, HSE06 relaxation (12 atoms, 20 k-points, 8 steps): 68 s on 16 vCPUs (AMD EPYC)"}, {"method": "HSE06", "program": "VASP 6.6.1", "values": {"volume": 33.11, "a": 8.846, "b": 4.177, "c": 10.755}, "minus_measured": {"volume": 3.49, "a": 0.386, "b": 0.037, "c": 0.605}, "volume_above_measured_percent": 11.8}, {"method": "HSE06+D3", "program": "our DFT code", "values": {"volume": 28.61, "a": 8.318, "b": 4.122, "c": 10.015}, "minus_measured": {"volume": -1.01, "a": -0.142, "b": -0.018, "c": -0.135}, "volume_above_measured_percent": -3.4, "vCPU_hours": 0.75, "longest_run": "Our DFT code, HSE06+D3 relaxation (12 atoms, 20 k-points, 8 steps): 53 s on 16 vCPUs (AMD EPYC)"}, {"method": "HSEsol", "program": "our DFT code", "values": {"volume": 30.33, "a": 8.499, "b": 4.124, "c": 10.382}, "minus_measured": {"volume": 0.71, "a": 0.039, "b": -0.016, "c": 0.232}, "volume_above_measured_percent": 2.4, "vCPU_hours": 2.9, "longest_run": "Our DFT code, HSEsol relaxation (12 atoms, 20 k-points, 9 steps): 8.3 min on 16 vCPUs (AMD EPYC)"}, {"method": "PBE0", "program": "our DFT code", "caution": "Some of these results are doubtful; see the notes after them.", "values": {"volume": 33.54, "a": 8.797, "b": 4.175, "c": 10.96}, "minus_measured": {"volume": 3.92, "a": 0.337, "b": 0.035, "c": 0.81}, "volume_above_measured_percent": 13.2, "vCPU_hours": 0.84, "longest_run": "Our DFT code, PBE0 relaxation (12 atoms, 20 k-points, 8 steps): 70 s on 16 vCPUs (AMD EPYC)"}, {"method": "r²SCAN0", "program": "our DFT code", "values": {"volume": 32.43, "a": 8.755, "b": 4.181, "c": 10.632}, "minus_measured": {"volume": 2.81, "a": 0.295, "b": 0.041, "c": 0.482}, "volume_above_measured_percent": 9.5, "vCPU_hours": 0.86, "longest_run": "Our DFT code, r²SCAN0 relaxation (12 atoms, 20 k-points, 6 steps): 54 s on 16 vCPUs (AMD EPYC)"}, {"method": "r²SCANh", "program": "our DFT code", "values": {"volume": 32.63, "a": 8.771, "b": 4.19, "c": 10.655}, "minus_measured": {"volume": 3.01, "a": 0.311, "b": 0.05, "c": 0.505}, "volume_above_measured_percent": 10.2, "vCPU_hours": 0.82, "longest_run": "Our DFT code, r²SCANh relaxation (12 atoms, 20 k-points, 5 steps): 67 s on 16 vCPUs (AMD EPYC)"}]}, "notes_on_the_results": {"notes_on_several_methods": [{"methods": ["AM05", "BLYP", "PBE", "revPBE", "RPBE", "B3LYP", "HSE06 in our DFT code", "PBE0"], "note": "Its relaxation moved far from the starting structure, so its bonding may differ from the real crystal's."}, {"methods": ["BLYP", "revPBE", "RPBE", "B3LYP"], "note": "Its layers, chains or molecules are all but unbound in this functional, so its volume probably depends on where the relaxation stopped."}]}}